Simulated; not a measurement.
{"formula": "NiSO4·H2O", "space_group": "C2/c", "property": "thermal expansion", "units": {"linear thermal expansion": "10⁻⁶/K"}, "notes": ["The starting structure is a measured one from the Crystallography Open Database, with 18 atoms in the primitive cell.", "The ground states with a U are in r²SCAN+U (U = 2.4 eV on Ni).", "Each ground state has the lowest of a few collinear magnetic orders, which needn't be the real crystal's.", "A method without structure_from relaxed the crystal itself. Its time sums all of its runs on this crystal, with any search of magnetic orders. A method with structure_from starts from that ground state, whose runs its time leaves out, and so does one with relaxed_again_from, which then relaxes the crystal by its own method. Runs on elements and free atoms, which many crystals share, are mostly left out too. Machines differ, so like runs' times can differ severalfold. K-points are counted before symmetry."], "measured": [{"quantity": "linear thermal expansion", "value": 11.8, "conditions": "give or take 1.2, at 293 K, by x-ray diffraction, on a single crystal", "source": "Wildner et al., IUCrJ, 2022"}], "calculated": {"learned potentials": [{"method": "PET-OMat, quasi-harmonic to first order, on a structure that the potential relaxed and DFT didn't, at 300 K", "program": "the learned potential PET-OMat", "relaxed_again_from": "r²SCAN+U", "calculation": "quasi-harmonic phonons in a learned potential", "qualified_as": {"linear thermal expansion": "a mean over directions"}, "notes": ["This first-order formula was chosen here over the full quasi-harmonic one because it matched measured expansions better, and this crystal may have been among those compared."], "values": {"linear thermal expansion": 10.7}, "minus_measured": {"linear thermal expansion": -1.1}, "vCPU_hours": 0.11, "longest_run": "The learned potential PET-OMat, relaxation, and quasi-harmonic phonons in supercells (18-atom unit cell): 84 s on 4 vCPUs (AMD EPYC)"}], "GGAs": [{"method": "PBEsol, quasi-harmonic to first order, at 300 K, on the crystal relaxed again in that", "program": "The DFT code; the learned potential PET-OMat", "relaxed_again_from": "r²SCAN+U", "calculation": "quasi-harmonic phonons", "magnetic_order_of_its_ground_state": "antiferromagnetic", "qualified_as": {"linear thermal expansion": "a mean over directions"}, "notes": ["Learned potentials only chose its wavevectors and screened its stability.", "This first-order formula was chosen here over the full quasi-harmonic one because it matched measured expansions better, and this crystal may have been among those compared."], "values": {"linear thermal expansion": 10.5}, "minus_measured": {"linear thermal expansion": -1.3}, "vCPU_hours": 5.6, "longest_run": "PBEsol single point (36 atoms, 80 k-points, spin-polarised): 37 s on 16 vCPUs (Intel Xeon)"}], "functionals with a Hubbard U": [{"method": "r²SCAN+U, quasi-harmonic to first order, at 300 K", "program": "The DFT code; the learned potential PET-OMat", "structure_from": "r²SCAN+U", "calculation": "quasi-harmonic phonons", "magnetic_order_of_its_ground_state": "antiferromagnetic", "qualified_as": {"linear thermal expansion": "a mean over directions"}, "notes": ["Learned potentials only chose its wavevectors and screened its stability.", "This first-order formula was chosen here over the full quasi-harmonic one because it matched measured expansions better, and this crystal may have been among those compared."], "values": {"linear thermal expansion": 9.9}, "minus_measured": {"linear thermal expansion": -1.9}, "vCPU_hours": 8.4, "longest_run": "r²SCAN+U single point (36 atoms, 36 k-points, spin-polarised): 1.7 min on 16 vCPUs (Intel Xeon)"}]}, "without_a_value": [{"methods": ["quasi-harmonic phonons in a learned potential (potential: PET-MAD)"], "why": "Our set-up doesn't run it: PET-MAD learned from calculations without spin."}, {"methods": ["quasi-harmonic phonons in a learned potential (potential: PET-OMAD)"], "why": "Our set-up doesn't run it: PET-OMAD learned from calculations without spin."}]}